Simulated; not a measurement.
{"formula": "HfGeO4", "space_group": "I4_1/a", "property": "cell", "units": {"volume": "Å³ per atom", "a": "Å", "c": "Å"}, "notes": ["The measured volume is a single paper's, mostly at room temperature, and other papers' can differ from it by 1 or 2%.", "A calculated cell leaves out zero-point and thermal expansion, unless its method names them.", "The starting structure is a measured one from the Crystallography Open Database, with 12 atoms in the primitive cell.", "A method without structure_from relaxed the crystal itself. Its time sums all of its runs on this crystal, with any search of magnetic orders. A method with structure_from starts from that ground state, whose runs its time leaves out, and so does one with relaxed_again_from, which then relaxes the crystal by its own method. Runs on elements and free atoms, which many crystals share, are mostly left out too. Machines differ, so like runs' times can differ severalfold. K-points are counted before symmetry."], "measured": [{"quantity": "volume", "value": 10.34, "conditions": "at an unlisted temperature", "source": "Ennaciri et al., Journal of the Less Common Metals, 1986; COD 1001684"}, {"quantity": "a", "value": 4.862, "conditions": "at an unlisted temperature", "source": "Ennaciri et al., Journal of the Less Common Metals, 1986; COD 1001684"}, {"quantity": "c", "value": 10.497, "conditions": "at an unlisted temperature", "source": "Ennaciri et al., Journal of the Less Common Metals, 1986; COD 1001684"}], "calculated": {"the local density approximation": [{"method": "LDA", "program": "our DFT code", "values": {"volume": 10.01, "a": 4.813, "c": 10.368}, "minus_measured": {"volume": -0.33, "a": -0.049, "c": -0.129}, "volume_above_measured_percent": -3.2, "vCPU_hours": 0.047, "longest_run": "Our DFT code, LDA single point (12 atoms, 432 k-points): 9 s on 4 vCPUs (AMD EPYC)"}], "GGAs": [{"method": "AM05", "program": "VASP 6.6.1", "values": {"volume": 10.27, "a": 4.848, "c": 10.484}, "minus_measured": {"volume": -0.07, "a": -0.014, "c": -0.013}, "volume_above_measured_percent": -0.7}, {"method": "BLYP", "program": "our DFT code", "values": {"volume": 10.95, "a": 4.938, "c": 10.779}, "minus_measured": {"volume": 0.61, "a": 0.076, "c": 0.282}, "volume_above_measured_percent": 5.9, "vCPU_hours": 0.043, "longest_run": "Our DFT code, BLYP single point with band energies (12 atoms, 75 k-points, bands at 80 k-points): 8 s on 4 vCPUs (AMD EPYC)"}, {"method": "PBE", "program": "our DFT code", "values": {"volume": 10.64, "a": 4.9, "c": 10.639}, "minus_measured": {"volume": 0.3, "a": 0.038, "c": 0.142}, "volume_above_measured_percent": 2.9, "vCPU_hours": 0.046, "longest_run": "Our DFT code, PBE single point with band energies (12 atoms, 75 k-points, bands at 80 k-points): 9 s on 4 vCPUs (AMD EPYC)"}, {"method": "PBEsol", "program": "our DFT code", "values": {"volume": 10.29, "a": 4.853, "c": 10.482}, "minus_measured": {"volume": -0.05, "a": -0.009, "c": -0.015}, "volume_above_measured_percent": -0.5, "vCPU_hours": 0.046, "longest_run": "Our DFT code, PBEsol single point (12 atoms, 432 k-points): 9 s on 4 vCPUs (AMD EPYC)"}, {"method": "revPBE", "program": "our DFT code", "values": {"volume": 10.83, "a": 4.922, "c": 10.725}, "minus_measured": {"volume": 0.49, "a": 0.06, "c": 0.228}, "volume_above_measured_percent": 4.7, "vCPU_hours": 0.041, "longest_run": "Our DFT code, revPBE single point with band energies (12 atoms, 75 k-points, bands at 80 k-points): 9 s on 4 vCPUs (AMD EPYC)"}, {"method": "RPBE", "program": "our DFT code", "values": {"volume": 10.9, "a": 4.931, "c": 10.76}, "minus_measured": {"volume": 0.56, "a": 0.069, "c": 0.263}, "volume_above_measured_percent": 5.4, "vCPU_hours": 0.042, "longest_run": "Our DFT code, RPBE single point with band energies (12 atoms, 75 k-points, bands at 80 k-points): 10 s on 4 vCPUs (AMD EPYC)"}, {"method": "PBEsol, at 300 K with vibrations, on the crystal relaxed again in that", "program": "Our DFT code; the learned potential PET-OMAD; the learned potential PET-MAD; the learned potential PET-OMat", "relaxed_again_from": "r²SCAN", "calculation": "quasi-harmonic phonons", "notes": ["Learned potentials only chose its wavevectors and screened its stability."], "values": {"volume": 10.38}, "details": {"volume": "and 10.29 without them"}, "minus_measured": {"volume": 0.04}, "vCPU_hours": 0.64, "longest_run": "Our DFT code, PBEsol single point (24 atoms, 48 k-points): 20 s on 4 vCPUs (AMD EPYC)"}], "GGAs with dispersion forces": [{"method": "BEEF-vdW", "program": "VASP 6.6.1", "values": {"volume": 10.69, "a": 4.905, "c": 10.667}, "minus_measured": {"volume": 0.35, "a": 0.043, "c": 0.17}, "volume_above_measured_percent": 3.4}, {"method": "optB86b-vdW", "program": "VASP 6.6.1", "values": {"volume": 10.41, "a": 4.872, "c": 10.529}, "minus_measured": {"volume": 0.07, "a": 0.01, "c": 0.032}, "volume_above_measured_percent": 0.7}, {"method": "optB88-vdW", "program": "VASP 6.6.1", "values": {"volume": 10.52, "a": 4.887, "c": 10.576}, "minus_measured": {"volume": 0.18, "a": 0.025, "c": 0.079}, "volume_above_measured_percent": 1.8}, {"method": "PBE+D3", "program": "our DFT code", "values": {"volume": 10.48, "a": 4.879, "c": 10.561}, "minus_measured": {"volume": 0.14, "a": 0.017, "c": 0.064}, "volume_above_measured_percent": 1.3, "vCPU_hours": 0.044, "longest_run": "Our DFT code, PBE+D3 single point (12 atoms, 288 k-points): 8 s on 4 vCPUs (AMD EPYC)"}, {"method": "rev-vdW-DF2", "program": "VASP 6.6.1", "values": {"volume": 10.44, "a": 4.875, "c": 10.539}, "minus_measured": {"volume": 0.1, "a": 0.013, "c": 0.042}, "volume_above_measured_percent": 1.0}, {"method": "revPBE+D3", "program": "our DFT code", "values": {"volume": 10.49, "a": 4.882, "c": 10.567}, "minus_measured": {"volume": 0.15, "a": 0.02, "c": 0.07}, "volume_above_measured_percent": 1.5, "vCPU_hours": 0.048, "longest_run": "Our DFT code, revPBE+D3 relaxation (12 atoms, 75 k-points, 6 steps): 8 s on 4 vCPUs (AMD EPYC)"}, {"method": "rVV10", "program": "VASP 6.6.1", "values": {"volume": 10.77, "a": 4.924, "c": 10.664}, "minus_measured": {"volume": 0.43, "a": 0.062, "c": 0.167}, "volume_above_measured_percent": 4.2}, {"method": "vdW-DF-cx", "program": "VASP 6.6.1", "values": {"volume": 10.31, "a": 4.858, "c": 10.488}, "minus_measured": {"volume": -0.03, "a": -0.004, "c": -0.009}, "volume_above_measured_percent": -0.2}, {"method": "vdW-DF2", "program": "VASP 6.6.1", "values": {"volume": 11.18, "a": 4.978, "c": 10.826}, "minus_measured": {"volume": 0.84, "a": 0.116, "c": 0.329}, "volume_above_measured_percent": 8.1}, {"method": "vdW-DF3-opt2", "program": "VASP 6.6.1", "values": {"volume": 10.4, "a": 4.87, "c": 10.524}, "minus_measured": {"volume": 0.06, "a": 0.008, "c": 0.027}, "volume_above_measured_percent": 0.6}], "meta-GGAs": [{"method": "LAK", "program": "VASP 6.6.1", "values": {"volume": 10.56, "a": 4.887, "c": 10.615}, "minus_measured": {"volume": 0.22, "a": 0.025, "c": 0.118}, "volume_above_measured_percent": 2.2}, {"method": "MS2", "program": "VASP 6.6.1", "values": {"volume": 10.26, "a": 4.847, "c": 10.479}, "minus_measured": {"volume": -0.08, "a": -0.015, "c": -0.018}, "volume_above_measured_percent": -0.8}, {"method": "revTPSS", "program": "VASP 6.6.1", "values": {"volume": 10.43, "a": 4.879, "c": 10.515}, "minus_measured": {"volume": 0.09, "a": 0.017, "c": 0.018}, "volume_above_measured_percent": 0.9}, {"method": "r²SCAN", "program": "our DFT code", "values": {"volume": 10.33, "a": 4.854, "c": 10.52}, "minus_measured": {"volume": -0.01, "a": -0.008, "c": 0.023}, "volume_above_measured_percent": -0.1, "vCPU_hours": 0.069, "longest_run": "Our DFT code, r²SCAN single point (12 atoms, 432 k-points): 16 s on 4 vCPUs (Intel Xeon)"}, {"method": "r²SCAN", "program": "VASP 6.6.1", "values": {"volume": 10.32, "a": 4.856, "c": 10.501}, "minus_measured": {"volume": -0.02, "a": -0.006, "c": 0.004}, "volume_above_measured_percent": -0.2}, {"method": "r²SCAN+D3", "program": "our DFT code", "values": {"volume": 10.26, "a": 4.845, "c": 10.487}, "minus_measured": {"volume": -0.08, "a": -0.017, "c": -0.01}, "volume_above_measured_percent": -0.8, "vCPU_hours": 0.057, "longest_run": "Our DFT code, r²SCAN+D3 single point (12 atoms, 432 k-points): 10 s on 4 vCPUs (AMD EPYC)"}, {"method": "r²SCAN+D4", "program": "our DFT code", "values": {"volume": 10.27, "a": 4.847, "c": 10.494}, "minus_measured": {"volume": -0.07, "a": -0.015, "c": -0.003}, "volume_above_measured_percent": -0.7, "vCPU_hours": 0.058, "longest_run": "Our DFT code, r²SCAN+D4 single point (12 atoms, 432 k-points): 11 s on 4 vCPUs (AMD EPYC)"}, {"method": "r²SCAN+rVV10", "program": "our DFT code", "values": {"volume": 10.26, "a": 4.845, "c": 10.483}, "minus_measured": {"volume": -0.08, "a": -0.017, "c": -0.014}, "volume_above_measured_percent": -0.8, "vCPU_hours": 0.066, "longest_run": "Our DFT code, r²SCAN+rVV10 single point (12 atoms, 432 k-points): 12 s on 4 vCPUs (Intel Xeon Platinum 8488C)"}, {"method": "SCAN", "program": "VASP 6.6.1", "values": {"volume": 10.26, "a": 4.846, "c": 10.481}, "minus_measured": {"volume": -0.08, "a": -0.016, "c": -0.016}, "volume_above_measured_percent": -0.8}, {"method": "r²SCAN, at 300 K with vibrations", "program": "Our DFT code; the learned potential PET-OMAD; the learned potential PET-MAD; the learned potential PET-OMat", "structure_from": "r²SCAN", "calculation": "quasi-harmonic phonons", "notes": ["Learned potentials only chose its wavevectors and screened its stability."], "values": {"volume": 10.42}, "details": {"volume": "and 10.33 without them"}, "minus_measured": {"volume": 0.08}, "vCPU_hours": 0.83, "longest_run": "Our DFT code, r²SCAN single point (24 atoms, 48 k-points): 33 s on 4 vCPUs (AMD EPYC)"}], "hybrid functionals": [{"method": "B3LYP", "program": "our DFT code", "values": {"volume": 10.59, "a": 4.888, "c": 10.633}, "minus_measured": {"volume": 0.25, "a": 0.026, "c": 0.136}, "volume_above_measured_percent": 2.4, "vCPU_hours": 0.3, "longest_run": "Our DFT code, B3LYP relaxation (12 atoms, 32 k-points, 5 steps): 31 s on 16 vCPUs (Intel Xeon)"}, {"method": "HSE06", "program": "our DFT code", "values": {"volume": 10.31, "a": 4.852, "c": 10.508}, "minus_measured": {"volume": -0.03, "a": -0.01, "c": 0.011}, "volume_above_measured_percent": -0.3, "vCPU_hours": 0.67, "longest_run": "Our DFT code, HSE06 relaxation (12 atoms, 32 k-points, 4 steps): 93 s on 16 vCPUs (Intel Xeon)"}, {"method": "HSE06+D3", "program": "our DFT code", "values": {"volume": 10.13, "a": 4.829, "c": 10.421}, "minus_measured": {"volume": -0.21, "a": -0.033, "c": -0.076}, "volume_above_measured_percent": -2.0, "vCPU_hours": 0.32, "longest_run": "Our DFT code, HSE06+D3 relaxation (12 atoms, 32 k-points, 4 steps): 46 s on 16 vCPUs (Intel Xeon)"}, {"method": "HSEsol", "program": "our DFT code", "values": {"volume": 10.08, "a": 4.821, "c": 10.41}, "minus_measured": {"volume": -0.26, "a": -0.041, "c": -0.087}, "volume_above_measured_percent": -2.5, "vCPU_hours": 0.79, "longest_run": "Our DFT code, HSEsol relaxation (12 atoms, 32 k-points, 6 steps): 2.0 min on 16 vCPUs (AMD EPYC)"}, {"method": "PBE0", "program": "our DFT code", "values": {"volume": 10.31, "a": 4.852, "c": 10.509}, "minus_measured": {"volume": -0.03, "a": -0.01, "c": 0.012}, "volume_above_measured_percent": -0.3, "vCPU_hours": 0.29, "longest_run": "Our DFT code, PBE0 relaxation (12 atoms, 32 k-points, 4 steps): 26 s on 16 vCPUs (Intel Xeon)"}, {"method": "r²SCAN0", "program": "our DFT code", "values": {"volume": 10.15, "a": 4.829, "c": 10.451}, "minus_measured": {"volume": -0.19, "a": -0.033, "c": -0.046}, "volume_above_measured_percent": -1.8, "vCPU_hours": 0.48, "longest_run": "Our DFT code, r²SCAN0 relaxation (12 atoms, 32 k-points, 5 steps): 69 s on 16 vCPUs (Intel Xeon)"}, {"method": "r²SCANh", "program": "our DFT code", "values": {"volume": 10.26, "a": 4.844, "c": 10.491}, "minus_measured": {"volume": -0.08, "a": -0.018, "c": -0.006}, "volume_above_measured_percent": -0.8, "vCPU_hours": 0.29, "longest_run": "Our DFT code, r²SCANh relaxation (12 atoms, 32 k-points, 5 steps): 27 s on 16 vCPUs (AMD EPYC)"}]}, "without_a_value": [{"methods": ["OFR2 in VASP"], "why": "Our set-up doesn't run it."}, {"methods": ["AFQMC on the volume, on r²SCAN in our DFT code"], "why": "Our set-up doesn't run it: AFQMC isn't set up for Hf, for want of an atomic dataset with which its Hartree–Fock and RPA parts are known to be sound."}]}